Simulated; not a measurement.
{"formula": "Pt", "space_group": "Fm-3m", "property": "thermal expansion", "units": {"linear thermal expansion": "10⁻⁶/K"}, "notes": ["The starting structure is a measured one from the Crystallography Open Database, with 1 atom in the primitive cell.", "A method without structure_from relaxed the crystal itself. Its time sums all of its runs on this crystal, with any search of magnetic orders. A method with structure_from starts from that ground state, whose runs its time leaves out, and so does one with relaxed_again_from, which then relaxes the crystal by its own method. Runs on elements and free atoms, which many crystals share, are mostly left out too. Machines differ, so like runs' times can differ severalfold. K-points are counted before symmetry."], "notes_on_several_methods": [{"methods": "all", "note": "This first-order formula was chosen here over the full quasi-harmonic one because it matched measured expansions better, and this crystal may have been among those compared."}], "measured": [{"quantity": "linear thermal expansion", "value": 8.86, "conditions": "at 273 K, by interferometric dilatometry", "source": "quoted by Schooley, Journal of Research of the National Institute of Standards and Technology, 1990"}], "calculated": {"learned potentials": [{"method": "PET-MAD, quasi-harmonic to first order, on a structure that the potential relaxed and DFT didn't, at 300 K", "program": "the learned potential PET-MAD", "relaxed_again_from": "r²SCAN", "calculation": "quasi-harmonic phonons in a learned potential", "values": {"linear thermal expansion": 13.4}, "minus_measured": {"linear thermal expansion": 4.5}, "vCPU_hours": 0.053, "longest_run": "The learned potential PET-MAD, relaxation, and quasi-harmonic phonons in supercells (1-atom unit cell): 35 s on 4 vCPUs (AMD EPYC)"}, {"method": "PET-OMAD, quasi-harmonic to first order, on a structure that the potential relaxed and DFT didn't, at 300 K", "program": "the learned potential PET-OMAD", "relaxed_again_from": "r²SCAN", "calculation": "quasi-harmonic phonons in a learned potential", "values": {"linear thermal expansion": 9.1}, "minus_measured": {"linear thermal expansion": 0.24}, "vCPU_hours": 0.039, "longest_run": "The learned potential PET-OMAD, relaxation, and quasi-harmonic phonons in supercells (1-atom unit cell): 25 s on 4 vCPUs (AMD EPYC)"}, {"method": "PET-OMat, quasi-harmonic to first order, on a structure that the potential relaxed and DFT didn't, at 300 K", "program": "the learned potential PET-OMat", "relaxed_again_from": "r²SCAN", "calculation": "quasi-harmonic phonons in a learned potential", "values": {"linear thermal expansion": 10.7}, "minus_measured": {"linear thermal expansion": 1.8}, "vCPU_hours": 0.04, "longest_run": "The learned potential PET-OMat, relaxation, and quasi-harmonic phonons in supercells (1-atom unit cell): 26 s on 4 vCPUs (AMD EPYC)"}], "GGAs": [{"method": "PBEsol, quasi-harmonic to first order, at 300 K, on the crystal relaxed again in that", "program": "The DFT code; the learned potential PET-OMAD; the learned potential PET-MAD; the learned potential PET-OMat", "relaxed_again_from": "r²SCAN", "calculation": "quasi-harmonic phonons", "notes": ["Learned potentials only chose its wavevectors and screened its stability."], "values": {"linear thermal expansion": 8.66}, "minus_measured": {"linear thermal expansion": -0.2}, "vCPU_hours": 0.38, "longest_run": "PBEsol single point (6 atoms, 288 k-points, 537 eV cutoff): 16 s on 4 vCPUs (Intel Xeon)"}], "meta-GGAs": [{"method": "r²SCAN, quasi-harmonic to first order, at 300 K", "program": "The DFT code; the learned potential PET-OMAD; the learned potential PET-MAD; the learned potential PET-OMat", "structure_from": "r²SCAN", "calculation": "quasi-harmonic phonons", "notes": ["Learned potentials only chose its wavevectors and screened its stability."], "values": {"linear thermal expansion": 9.77}, "minus_measured": {"linear thermal expansion": 0.91}, "vCPU_hours": 0.94, "longest_run": "r²SCAN single point (6 atoms, 288 k-points): 54 s on 4 vCPUs (AMD EPYC)"}]}}